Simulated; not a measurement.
{"formula": "NaNbO3", "space_group": "Pbcm", "property": "cell", "units": {"volume": "Å³ per atom", "a": "Å", "b": "Å", "c": "Å"}, "notes": ["The measured volume is a single paper's, mostly at room temperature, and other papers' can differ from it by 1 or 2%.", "A calculated cell leaves out zero-point and thermal expansion, unless its method names them.", "The starting structure is a measured one from the Crystallography Open Database, with 40 atoms in the primitive cell.", "A method without structure_from relaxed the crystal itself. Its time sums all of its runs on this crystal, with any search of magnetic orders. A method with structure_from starts from that ground state, whose runs its time leaves out, and so does one with relaxed_again_from, which then relaxes the crystal by its own method. Runs on elements and free atoms, which many crystals share, are mostly left out too. Machines differ, so like runs' times can differ severalfold. K-points are counted before symmetry."], "measured": [{"quantity": "volume", "value": 11.88, "conditions": "at an unlisted temperature", "source": "Mishchuk et al., Inorganic Materials, 2004; COD 9014348"}, {"quantity": "a", "value": 5.501, "conditions": "at an unlisted temperature", "source": "Mishchuk et al., Inorganic Materials, 2004; COD 9014348"}, {"quantity": "b", "value": 5.562, "conditions": "at an unlisted temperature", "source": "Mishchuk et al., Inorganic Materials, 2004; COD 9014348"}, {"quantity": "c", "value": 15.537, "conditions": "at an unlisted temperature", "source": "Mishchuk et al., Inorganic Materials, 2004; COD 9014348"}], "calculated": {"the local density approximation": [{"method": "LDA", "program": "our DFT code", "values": {"volume": 11.4, "a": 5.42, "b": 5.493, "c": 15.317}, "minus_measured": {"volume": -0.48, "a": -0.081, "b": -0.069, "c": -0.22}, "volume_above_measured_percent": -4.1, "vCPU_hours": 0.34, "longest_run": "Our DFT code, LDA relaxation (40 atoms, 18 k-points, 6 steps): 24 s on 16 vCPUs (Intel Xeon)"}], "GGAs": [{"method": "AM05", "program": "VASP 6.6.1", "values": {"volume": 11.97, "a": 5.522, "b": 5.589, "c": 15.51}, "minus_measured": {"volume": 0.09, "a": 0.021, "b": 0.027, "c": -0.027}, "volume_above_measured_percent": 0.7}, {"method": "BLYP", "program": "our DFT code", "values": {"volume": 12.57, "a": 5.614, "b": 5.705, "c": 15.692}, "minus_measured": {"volume": 0.69, "a": 0.113, "b": 0.143, "c": 0.155}, "volume_above_measured_percent": 5.7, "vCPU_hours": 0.34, "longest_run": "Our DFT code, BLYP single point (40 atoms, 18 k-points, spin-polarised): 73 s on 4 vCPUs (Intel Xeon)"}, {"method": "PBE", "program": "VASP 6.6.1", "values": {"volume": 12.26, "a": 5.569, "b": 5.646, "c": 15.599}, "minus_measured": {"volume": 0.38, "a": 0.068, "b": 0.084, "c": 0.062}, "volume_above_measured_percent": 3.2}, {"method": "PBE", "program": "our DFT code", "values": {"volume": 12.26, "a": 5.57, "b": 5.651, "c": 15.582}, "minus_measured": {"volume": 0.38, "a": 0.069, "b": 0.089, "c": 0.045}, "volume_above_measured_percent": 3.2, "vCPU_hours": 0.49, "longest_run": "Our DFT code, PBE single point (40 atoms, 18 k-points, spin-polarised): 74 s on 4 vCPUs (Intel Xeon)"}, {"method": "PBEsol", "program": "our DFT code", "values": {"volume": 11.83, "a": 5.497, "b": 5.564, "c": 15.473}, "minus_measured": {"volume": -0.05, "a": -0.004, "b": 0.002, "c": -0.064}, "volume_above_measured_percent": -0.4, "vCPU_hours": 0.58, "longest_run": "Our DFT code, PBEsol single point with band energies (40 atoms, 18 k-points, bands at 48 k-points): 44 s on 16 vCPUs (Intel Xeon)"}, {"method": "PBEsol", "program": "VASP 6.6.1", "values": {"volume": 11.85, "a": 5.5, "b": 5.566, "c": 15.488}, "minus_measured": {"volume": -0.03, "a": -0.001, "b": 0.004, "c": -0.049}, "volume_above_measured_percent": -0.3}, {"method": "revPBE", "program": "our DFT code", "values": {"volume": 12.64, "a": 5.638, "b": 5.723, "c": 15.674}, "minus_measured": {"volume": 0.76, "a": 0.137, "b": 0.161, "c": 0.137}, "volume_above_measured_percent": 6.4, "vCPU_hours": 0.36, "longest_run": "Our DFT code, revPBE relaxation (40 atoms, 12 k-points, 8 steps): 28 s on 4 vCPUs (AMD EPYC)"}, {"method": "RPBE", "program": "our DFT code", "values": {"volume": 12.75, "a": 5.658, "b": 5.749, "c": 15.683}, "minus_measured": {"volume": 0.87, "a": 0.157, "b": 0.187, "c": 0.146}, "volume_above_measured_percent": 7.3, "vCPU_hours": 0.37, "longest_run": "Our DFT code, RPBE single point (40 atoms, 18 k-points, spin-polarised): 74 s on 4 vCPUs (Intel Xeon)"}], "GGAs with dispersion forces": [{"method": "BEEF-vdW", "program": "VASP 6.6.1", "values": {"volume": 12.43, "a": 5.6, "b": 5.665, "c": 15.666}, "minus_measured": {"volume": 0.55, "a": 0.099, "b": 0.103, "c": 0.129}, "volume_above_measured_percent": 4.6}, {"method": "optB86b-vdW", "program": "VASP 6.6.1", "values": {"volume": 11.93, "a": 5.512, "b": 5.583, "c": 15.509}, "minus_measured": {"volume": 0.05, "a": 0.011, "b": 0.021, "c": -0.028}, "volume_above_measured_percent": 0.4}, {"method": "optB88-vdW", "program": "VASP 6.6.1", "values": {"volume": 11.99, "a": 5.519, "b": 5.593, "c": 15.534}, "minus_measured": {"volume": 0.11, "a": 0.018, "b": 0.031, "c": -0.003}, "volume_above_measured_percent": 0.9}, {"method": "PBE+D3", "program": "our DFT code", "values": {"volume": 11.91, "a": 5.511, "b": 5.587, "c": 15.475}, "minus_measured": {"volume": 0.03, "a": 0.01, "b": 0.025, "c": -0.062}, "volume_above_measured_percent": 0.2, "vCPU_hours": 0.46, "longest_run": "Our DFT code, PBE+D3 single point with band energies (40 atoms, 18 k-points, bands at 37 k-points): 54 s on 16 vCPUs (Intel Xeon)"}, {"method": "rev-vdW-DF2", "program": "VASP 6.6.1", "values": {"volume": 11.97, "a": 5.511, "b": 5.565, "c": 15.607}, "minus_measured": {"volume": 0.09, "a": 0.01, "b": 0.003, "c": 0.07}, "volume_above_measured_percent": 0.7}, {"method": "revPBE+D3", "program": "our DFT code", "values": {"volume": 11.92, "a": 5.515, "b": 5.591, "c": 15.468}, "minus_measured": {"volume": 0.04, "a": 0.014, "b": 0.029, "c": -0.069}, "volume_above_measured_percent": 0.3, "vCPU_hours": 0.3, "longest_run": "Our DFT code, revPBE+D3 single point with band energies (40 atoms, 18 k-points, bands at 37 k-points): 24 s on 16 vCPUs (Intel Xeon)"}, {"method": "rVV10", "program": "VASP 6.6.1", "values": {"volume": 12.18, "a": 5.546, "b": 5.624, "c": 15.62}, "minus_measured": {"volume": 0.3, "a": 0.045, "b": 0.062, "c": 0.083}, "volume_above_measured_percent": 2.5}, {"method": "vdW-DF-cx", "program": "VASP 6.6.1", "values": {"volume": 11.94, "a": 5.516, "b": 5.576, "c": 15.527}, "minus_measured": {"volume": 0.06, "a": 0.015, "b": 0.014, "c": -0.01}, "volume_above_measured_percent": 0.5}, {"method": "vdW-DF2", "program": "VASP 6.6.1", "values": {"volume": 12.57, "a": 5.607, "b": 5.702, "c": 15.725}, "minus_measured": {"volume": 0.69, "a": 0.106, "b": 0.14, "c": 0.188}, "volume_above_measured_percent": 5.8}, {"method": "vdW-DF3-opt2", "program": "VASP 6.6.1", "values": {"volume": 11.88, "a": 5.503, "b": 5.576, "c": 15.493}, "minus_measured": {"volume": 0.0, "a": 0.002, "b": 0.014, "c": -0.044}, "volume_above_measured_percent": 0.0}], "meta-GGAs": [{"method": "LAK", "program": "VASP 6.6.1", "values": {"volume": 12.04, "a": 5.533, "b": 5.643, "c": 15.428}, "minus_measured": {"volume": 0.16, "a": 0.032, "b": 0.081, "c": -0.109}, "volume_above_measured_percent": 1.3}, {"method": "MS2", "program": "VASP 6.6.1", "values": {"volume": 11.84, "a": 5.499, "b": 5.58, "c": 15.432}, "minus_measured": {"volume": -0.04, "a": -0.002, "b": 0.018, "c": -0.105}, "volume_above_measured_percent": -0.4}, {"method": "revTPSS", "program": "VASP 6.6.1", "values": {"volume": 12.05, "a": 5.532, "b": 5.599, "c": 15.561}, "minus_measured": {"volume": 0.17, "a": 0.031, "b": 0.037, "c": 0.024}, "volume_above_measured_percent": 1.4}, {"method": "r²SCAN", "program": "our DFT code", "values": {"volume": 11.86, "a": 5.503, "b": 5.579, "c": 15.452}, "minus_measured": {"volume": -0.02, "a": 0.002, "b": 0.017, "c": -0.085}, "volume_above_measured_percent": -0.2, "vCPU_hours": 0.38, "longest_run": "Our DFT code, r²SCAN single point with band energies (40 atoms, 18 k-points, bands at 48 k-points): 25 s on 16 vCPUs (Intel Xeon)"}, {"method": "r²SCAN", "program": "VASP 6.6.1", "values": {"volume": 11.84, "a": 5.499, "b": 5.577, "c": 15.44}, "minus_measured": {"volume": -0.04, "a": -0.002, "b": 0.015, "c": -0.097}, "volume_above_measured_percent": -0.4}, {"method": "r²SCAN", "program": "ABINIT 10.8.3", "values": {"volume": 11.89, "a": 5.509, "b": 5.581, "c": 15.471}, "minus_measured": {"volume": 0.01, "a": 0.008, "b": 0.019, "c": -0.066}, "volume_above_measured_percent": 0.1}, {"method": "r²SCAN+D3", "program": "our DFT code", "values": {"volume": 11.71, "a": 5.479, "b": 5.554, "c": 15.395}, "minus_measured": {"volume": -0.17, "a": -0.022, "b": -0.008, "c": -0.142}, "volume_above_measured_percent": -1.4, "vCPU_hours": 0.9, "longest_run": "Our DFT code, r²SCAN+D3 single point with band energies (40 atoms, 18 k-points, bands at 38 k-points): 62 s on 16 vCPUs (Intel Xeon)"}, {"method": "r²SCAN+D4", "program": "our DFT code", "values": {"volume": 11.78, "a": 5.488, "b": 5.566, "c": 15.422}, "minus_measured": {"volume": -0.1, "a": -0.013, "b": 0.004, "c": -0.115}, "volume_above_measured_percent": -0.9, "vCPU_hours": 0.5, "longest_run": "Our DFT code, r²SCAN+D4 single point (40 atoms, 18 k-points, spin-polarised): 82 s on 4 vCPUs (Intel Xeon)"}, {"method": "r²SCAN+rVV10", "program": "our DFT code", "values": {"volume": 11.73, "a": 5.48, "b": 5.555, "c": 15.412}, "minus_measured": {"volume": -0.15, "a": -0.021, "b": -0.007, "c": -0.125}, "volume_above_measured_percent": -1.3, "vCPU_hours": 0.55, "longest_run": "Our DFT code, r²SCAN+rVV10 single point (40 atoms, 18 k-points, spin-polarised): 33 s on 16 vCPUs (Intel Xeon)"}, {"method": "SCAN", "program": "VASP 6.6.1", "values": {"volume": 11.75, "a": 5.484, "b": 5.566, "c": 15.401}, "minus_measured": {"volume": -0.13, "a": -0.017, "b": 0.004, "c": -0.136}, "volume_above_measured_percent": -1.1}], "hybrid functionals": [{"method": "B3LYP", "program": "our DFT code", "values": {"volume": 12.12, "a": 5.544, "b": 5.63, "c": 15.535}, "minus_measured": {"volume": 0.24, "a": 0.043, "b": 0.068, "c": -0.002}, "volume_above_measured_percent": 2.0, "vCPU_hours": 1.4, "longest_run": "Our DFT code, B3LYP relaxation (40 atoms, 12 k-points, 6 steps): 1.9 min on 16 vCPUs (Intel Xeon)"}, {"method": "HSE06", "program": "our DFT code", "values": {"volume": 11.84, "a": 5.503, "b": 5.58, "c": 15.429}, "minus_measured": {"volume": -0.04, "a": 0.002, "b": 0.018, "c": -0.108}, "volume_above_measured_percent": -0.3, "vCPU_hours": 0.96, "longest_run": "Our DFT code, HSE06 single point with band energies (40 atoms, 18 k-points, bands at 4 k-points): 70 s on 16 vCPUs (AMD EPYC)"}, {"method": "HSE06", "program": "VASP 6.6.1", "values": {"volume": 11.86, "a": 5.504, "b": 5.578, "c": 15.446}, "minus_measured": {"volume": -0.02, "a": 0.003, "b": 0.016, "c": -0.091}, "volume_above_measured_percent": -0.2}, {"method": "HSE06+D3", "program": "our DFT code", "values": {"volume": 11.46, "a": 5.436, "b": 5.509, "c": 15.3}, "minus_measured": {"volume": -0.42, "a": -0.065, "b": -0.053, "c": -0.237}, "volume_above_measured_percent": -3.6, "vCPU_hours": 1.2, "longest_run": "Our DFT code, HSE06+D3 relaxation (40 atoms, 12 k-points, 7 steps): 71 s on 16 vCPUs (AMD EPYC)"}, {"method": "HSEsol", "program": "our DFT code", "values": {"volume": 11.56, "a": 5.454, "b": 5.522, "c": 15.357}, "minus_measured": {"volume": -0.32, "a": -0.047, "b": -0.04, "c": -0.18}, "volume_above_measured_percent": -2.7, "vCPU_hours": 9.6, "longest_run": "Our DFT code, HSEsol relaxation (40 atoms, 12 k-points, 10 steps): 32 min on 16 vCPUs (Intel Xeon)"}, {"method": "PBE0", "program": "our DFT code", "values": {"volume": 11.84, "a": 5.502, "b": 5.581, "c": 15.425}, "minus_measured": {"volume": -0.04, "a": 0.001, "b": 0.019, "c": -0.112}, "volume_above_measured_percent": -0.4, "vCPU_hours": 0.96, "longest_run": "Our DFT code, PBE0 relaxation (40 atoms, 12 k-points, 5 steps): 64 s on 16 vCPUs (AMD EPYC)"}, {"method": "r²SCAN0", "program": "our DFT code", "values": {"volume": 11.62, "a": 5.465, "b": 5.542, "c": 15.353}, "minus_measured": {"volume": -0.26, "a": -0.036, "b": -0.02, "c": -0.184}, "volume_above_measured_percent": -2.2, "vCPU_hours": 1.7, "longest_run": "Our DFT code, r²SCAN0 relaxation (40 atoms, 12 k-points, 7 steps): 3.0 min on 16 vCPUs (Intel Xeon)"}, {"method": "r²SCANh", "program": "our DFT code", "values": {"volume": 11.77, "a": 5.488, "b": 5.565, "c": 15.409}, "minus_measured": {"volume": -0.11, "a": -0.013, "b": 0.003, "c": -0.128}, "volume_above_measured_percent": -1.0, "vCPU_hours": 1.2, "longest_run": "Our DFT code, r²SCANh relaxation (40 atoms, 12 k-points, 6 steps): 2.0 min on 16 vCPUs (Intel Xeon)"}]}, "without_a_value": [{"methods": ["r²SCAN-L in VASP"], "why": "Our set-up doesn't run it."}, {"methods": ["OFR2 in VASP"], "why": "Our set-up doesn't run it."}]}